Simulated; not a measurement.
{"formula": "CsYZnSe3", "space_group": "Cmcm", "property": "cell", "units": {"volume": "Å³ per atom", "a": "Å", "b": "Å", "c": "Å"}, "notes": ["The measured volume is a single paper's, mostly at room temperature, and other papers' can differ from it by 1 or 2%.", "A calculated cell leaves out zero-point and thermal expansion, unless its method names them.", "The starting structure is a measured one from the Crystallography Open Database, with 12 atoms in the primitive cell.", "A method without structure_from relaxed the crystal itself. Its time sums all of its runs on this crystal, with any search of magnetic orders. A method with structure_from starts from that ground state, whose runs its time leaves out, and so does one with relaxed_again_from, which then relaxes the crystal by its own method. Runs on elements and free atoms, which many crystals share, are mostly left out too. Machines differ, so like runs' times can differ severalfold. K-points are counted before symmetry."], "measured": [{"quantity": "volume", "value": 29.82, "conditions": "at 153 K", "source": "Mitchell et al., Inorganic Chemistry, 2002; COD 4317677"}, {"quantity": "a", "value": 4.141, "conditions": "at 153 K", "source": "Mitchell et al., Inorganic Chemistry, 2002; COD 4317677"}, {"quantity": "b", "value": 15.814, "conditions": "at 153 K", "source": "Mitchell et al., Inorganic Chemistry, 2002; COD 4317677"}, {"quantity": "c", "value": 10.928, "conditions": "at 153 K", "source": "Mitchell et al., Inorganic Chemistry, 2002; COD 4317677"}], "calculated": {"the local density approximation": [{"method": "LDA", "program": "our DFT code", "values": {"volume": 27.8, "a": 4.047, "b": 15.435, "c": 10.682}, "minus_measured": {"volume": -2.02, "a": -0.094, "b": -0.379, "c": -0.246}, "volume_above_measured_percent": -6.8, "vCPU_hours": 0.1, "longest_run": "Our DFT code, LDA single point (12 atoms, 48 k-points, spin-polarised): 40 s on 4 vCPUs (Intel Xeon)"}], "GGAs": [{"method": "BLYP", "program": "our DFT code", "values": {"volume": 33.54, "a": 4.282, "b": 16.693, "c": 11.261}, "minus_measured": {"volume": 3.72, "a": 0.141, "b": 0.879, "c": 0.333}, "volume_above_measured_percent": 12.5, "vCPU_hours": 0.08, "longest_run": "Our DFT code, BLYP relaxation (12 atoms, 48 k-points, 6 steps): 24 s on 4 vCPUs (Intel Xeon)"}, {"method": "PBE", "program": "VASP 6.6.1", "values": {"volume": 31.29, "a": 4.185, "b": 16.277, "c": 11.022}, "minus_measured": {"volume": 1.47, "a": 0.044, "b": 0.463, "c": 0.094}, "volume_above_measured_percent": 4.9}, {"method": "PBE", "program": "our DFT code", "values": {"volume": 31.24, "a": 4.182, "b": 16.276, "c": 11.016}, "minus_measured": {"volume": 1.42, "a": 0.041, "b": 0.462, "c": 0.088}, "volume_above_measured_percent": 4.8, "vCPU_hours": 0.072, "longest_run": "Our DFT code, PBE relaxation (12 atoms, 48 k-points, 5 steps): 21 s on 4 vCPUs (Intel Xeon)"}, {"method": "PBEsol", "program": "our DFT code", "values": {"volume": 29.17, "a": 4.099, "b": 15.799, "c": 10.813}, "minus_measured": {"volume": -0.65, "a": -0.042, "b": -0.015, "c": -0.115}, "volume_above_measured_percent": -2.2, "vCPU_hours": 0.088, "longest_run": "Our DFT code, PBEsol single point (12 atoms, 120 k-points): 29 s on 4 vCPUs (Intel Xeon)"}, {"method": "PBEsol", "program": "VASP 6.6.1", "values": {"volume": 29.14, "a": 4.101, "b": 15.766, "c": 10.816}, "minus_measured": {"volume": -0.68, "a": -0.04, "b": -0.048, "c": -0.112}, "volume_above_measured_percent": -2.3}, {"method": "revPBE", "program": "our DFT code", "values": {"volume": 32.8, "a": 4.232, "b": 16.682, "c": 11.148}, "minus_measured": {"volume": 2.98, "a": 0.091, "b": 0.868, "c": 0.22}, "volume_above_measured_percent": 10.0, "vCPU_hours": 0.063, "longest_run": "Our DFT code, revPBE single point with band energies (12 atoms, 24 k-points, bands at 49 k-points): 19 s on 4 vCPUs (Intel Xeon)"}, {"method": "RPBE", "program": "our DFT code", "values": {"volume": 33.27, "a": 4.25, "b": 16.787, "c": 11.189}, "minus_measured": {"volume": 3.45, "a": 0.109, "b": 0.973, "c": 0.261}, "volume_above_measured_percent": 11.6, "vCPU_hours": 0.084, "longest_run": "Our DFT code, RPBE relaxation (12 atoms, 48 k-points, 6 steps): 23 s on 4 vCPUs (Intel Xeon)"}], "GGAs with dispersion forces": [{"method": "BEEF-vdW", "program": "VASP 6.6.1", "values": {"volume": 31.77, "a": 4.214, "b": 16.343, "c": 11.073}, "minus_measured": {"volume": 1.95, "a": 0.073, "b": 0.529, "c": 0.145}, "volume_above_measured_percent": 6.6}, {"method": "optB86b-vdW", "program": "VASP 6.6.1", "values": {"volume": 29.57, "a": 4.133, "b": 15.77, "c": 10.887}, "minus_measured": {"volume": -0.25, "a": -0.008, "b": -0.044, "c": -0.041}, "volume_above_measured_percent": -0.8}, {"method": "PBE+D3", "program": "our DFT code", "values": {"volume": 29.4, "a": 4.113, "b": 15.815, "c": 10.847}, "minus_measured": {"volume": -0.42, "a": -0.028, "b": 0.001, "c": -0.081}, "volume_above_measured_percent": -1.4, "vCPU_hours": 0.076, "longest_run": "Our DFT code, PBE+D3 relaxation (12 atoms, 48 k-points, 6 steps): 21 s on 4 vCPUs (Intel Xeon)"}, {"method": "rev-vdW-DF2", "program": "VASP 6.6.1", "values": {"volume": 29.67, "a": 4.139, "b": 15.788, "c": 10.897}, "minus_measured": {"volume": -0.15, "a": -0.002, "b": -0.026, "c": -0.031}, "volume_above_measured_percent": -0.5}, {"method": "revPBE+D3", "program": "our DFT code", "values": {"volume": 29.28, "a": 4.093, "b": 15.875, "c": 10.815}, "minus_measured": {"volume": -0.54, "a": -0.048, "b": 0.061, "c": -0.113}, "volume_above_measured_percent": -1.8, "vCPU_hours": 0.079, "longest_run": "Our DFT code, revPBE+D3 relaxation (12 atoms, 48 k-points, 6 steps): 24 s on 4 vCPUs (Intel Xeon)"}, {"method": "rVV10", "program": "VASP 6.6.1", "values": {"volume": 30.5, "a": 4.195, "b": 15.828, "c": 11.026}, "minus_measured": {"volume": 0.68, "a": 0.054, "b": 0.014, "c": 0.098}, "volume_above_measured_percent": 2.3}, {"method": "vdW-DF-cx", "program": "VASP 6.6.1", "values": {"volume": 29.21, "a": 4.111, "b": 15.732, "c": 10.839}, "minus_measured": {"volume": -0.61, "a": -0.03, "b": -0.082, "c": -0.089}, "volume_above_measured_percent": -2.0}, {"method": "vdW-DF2", "program": "VASP 6.6.1", "values": {"volume": 32.83, "a": 4.302, "b": 16.281, "c": 11.248}, "minus_measured": {"volume": 3.01, "a": 0.161, "b": 0.467, "c": 0.32}, "volume_above_measured_percent": 10.1}, {"method": "vdW-DF3-opt2", "program": "VASP 6.6.1", "values": {"volume": 29.42, "a": 4.129, "b": 15.726, "c": 10.873}, "minus_measured": {"volume": -0.4, "a": -0.012, "b": -0.088, "c": -0.055}, "volume_above_measured_percent": -1.3}], "meta-GGAs": [{"method": "LAK", "program": "VASP 6.6.1", "values": {"volume": 31.36, "a": 4.211, "b": 16.113, "c": 11.093}, "minus_measured": {"volume": 1.54, "a": 0.07, "b": 0.299, "c": 0.165}, "volume_above_measured_percent": 5.2}, {"method": "MS2", "program": "VASP 6.6.1", "values": {"volume": 30.26, "a": 4.14, "b": 16.064, "c": 10.919}, "minus_measured": {"volume": 0.44, "a": -0.001, "b": 0.25, "c": -0.009}, "volume_above_measured_percent": 1.5}, {"method": "revTPSS", "program": "VASP 6.6.1", "values": {"volume": 30.35, "a": 4.141, "b": 16.115, "c": 10.914}, "minus_measured": {"volume": 0.53, "a": 0.0, "b": 0.301, "c": -0.014}, "volume_above_measured_percent": 1.8}, {"method": "r²SCAN", "program": "our DFT code", "values": {"volume": 30.54, "a": 4.156, "b": 16.064, "c": 10.977}, "minus_measured": {"volume": 0.72, "a": 0.015, "b": 0.25, "c": 0.049}, "volume_above_measured_percent": 2.4, "vCPU_hours": 0.093, "longest_run": "Our DFT code, r²SCAN single point (12 atoms, 120 k-points): 20 s on 4 vCPUs (Intel Xeon)"}, {"method": "r²SCAN", "program": "VASP 6.6.1", "values": {"volume": 30.54, "a": 4.157, "b": 16.058, "c": 10.98}, "minus_measured": {"volume": 0.72, "a": 0.016, "b": 0.244, "c": 0.052}, "volume_above_measured_percent": 2.4}, {"method": "r²SCAN", "program": "ABINIT 10.8.3", "values": {"volume": 30.62, "a": 4.159, "b": 16.092, "c": 10.981}, "minus_measured": {"volume": 0.8, "a": 0.018, "b": 0.278, "c": 0.053}, "volume_above_measured_percent": 2.7}, {"method": "r²SCAN+D3", "program": "our DFT code", "values": {"volume": 29.7, "a": 4.128, "b": 15.83, "c": 10.908}, "minus_measured": {"volume": -0.12, "a": -0.013, "b": 0.016, "c": -0.02}, "volume_above_measured_percent": -0.4, "vCPU_hours": 0.14, "longest_run": "Our DFT code, r²SCAN+D3 single point (12 atoms, 48 k-points, spin-polarised): 51 s on 4 vCPUs (Intel Xeon)"}, {"method": "r²SCAN+D4", "program": "our DFT code", "values": {"volume": 30.04, "a": 4.139, "b": 15.928, "c": 10.936}, "minus_measured": {"volume": 0.22, "a": -0.002, "b": 0.114, "c": 0.008}, "volume_above_measured_percent": 0.8, "vCPU_hours": 0.15, "longest_run": "Our DFT code, r²SCAN+D4 single point (12 atoms, 48 k-points, spin-polarised): 51 s on 4 vCPUs (Intel Xeon)"}, {"method": "r²SCAN+rVV10", "program": "our DFT code", "values": {"volume": 29.62, "a": 4.129, "b": 15.784, "c": 10.908}, "minus_measured": {"volume": -0.2, "a": -0.012, "b": -0.03, "c": -0.02}, "volume_above_measured_percent": -0.7, "vCPU_hours": 0.18, "longest_run": "Our DFT code, r²SCAN+rVV10 single point with band energies (12 atoms, 48 k-points, bands at 49 k-points): 23 s on 16 vCPUs (Intel Xeon)"}, {"method": "SCAN", "program": "VASP 6.6.1", "values": {"volume": 30.3, "a": 4.147, "b": 16.019, "c": 10.948}, "minus_measured": {"volume": 0.48, "a": 0.006, "b": 0.205, "c": 0.02}, "volume_above_measured_percent": 1.6}], "hybrid functionals": [{"method": "B3LYP", "program": "our DFT code", "values": {"volume": 32.64, "a": 4.244, "b": 16.5, "c": 11.186}, "minus_measured": {"volume": 2.82, "a": 0.103, "b": 0.686, "c": 0.258}, "volume_above_measured_percent": 9.5, "vCPU_hours": 0.43, "longest_run": "Our DFT code, B3LYP relaxation (12 atoms, 20 k-points, 6 steps): 45 s on 16 vCPUs (AMD EPYC)"}, {"method": "HSE06", "program": "our DFT code", "values": {"volume": 30.87, "a": 4.169, "b": 16.162, "c": 10.996}, "minus_measured": {"volume": 1.05, "a": 0.028, "b": 0.348, "c": 0.068}, "volume_above_measured_percent": 3.5, "vCPU_hours": 0.49, "longest_run": "Our DFT code, HSE06 relaxation (12 atoms, 20 k-points, 5 steps): 44 s on 16 vCPUs (AMD EPYC)"}, {"method": "HSE06", "program": "VASP 6.6.1", "values": {"volume": 30.81, "a": 4.167, "b": 16.155, "c": 10.985}, "minus_measured": {"volume": 0.99, "a": 0.026, "b": 0.341, "c": 0.057}, "volume_above_measured_percent": 3.3}, {"method": "HSE06+D3", "program": "our DFT code", "values": {"volume": 28.45, "a": 4.081, "b": 15.504, "c": 10.789}, "minus_measured": {"volume": -1.37, "a": -0.06, "b": -0.31, "c": -0.139}, "volume_above_measured_percent": -4.6, "vCPU_hours": 0.48, "longest_run": "Our DFT code, HSE06 single point with band energies (12 atoms, 48 k-points, bands at 1 k-point): 38 s on 16 vCPUs (Intel Xeon)"}, {"method": "HSEsol", "program": "our DFT code", "values": {"volume": 29.44, "a": 4.112, "b": 15.831, "c": 10.854}, "minus_measured": {"volume": -0.38, "a": -0.029, "b": 0.017, "c": -0.074}, "volume_above_measured_percent": -1.3, "vCPU_hours": 3.0, "longest_run": "Our DFT code, HSEsol relaxation (12 atoms, 20 k-points, 6 steps): 7.3 min on 16 vCPUs (Intel Xeon)"}, {"method": "PBE0", "program": "our DFT code", "values": {"volume": 30.8, "a": 4.165, "b": 16.147, "c": 10.991}, "minus_measured": {"volume": 0.98, "a": 0.024, "b": 0.333, "c": 0.063}, "volume_above_measured_percent": 3.3, "vCPU_hours": 0.51, "longest_run": "Our DFT code, PBE0 relaxation (12 atoms, 20 k-points, 5 steps): 50 s on 16 vCPUs (AMD EPYC)"}, {"method": "r²SCAN0", "program": "our DFT code", "values": {"volume": 30.46, "a": 4.154, "b": 16.03, "c": 10.979}, "minus_measured": {"volume": 0.64, "a": 0.013, "b": 0.216, "c": 0.051}, "volume_above_measured_percent": 2.2, "vCPU_hours": 0.44, "longest_run": "Our DFT code, r²SCAN0 single point with band energies (12 atoms, 48 k-points, bands at 1 k-point): 39 s on 16 vCPUs (AMD EPYC)"}, {"method": "r²SCANh", "program": "our DFT code", "values": {"volume": 30.51, "a": 4.156, "b": 16.047, "c": 10.979}, "minus_measured": {"volume": 0.69, "a": 0.015, "b": 0.233, "c": 0.051}, "volume_above_measured_percent": 2.3, "vCPU_hours": 0.56, "longest_run": "Our DFT code, r²SCANh relaxation (12 atoms, 20 k-points, 4 steps): 48 s on 16 vCPUs (Intel Xeon)"}]}, "without_a_value": [{"methods": ["AM05 in VASP"], "why": "Our set-up doesn't run it."}, {"methods": ["optB88-vdW in VASP"], "why": "Our set-up doesn't run it."}, {"methods": ["r²SCAN-L in VASP"], "why": "Our set-up doesn't run it."}, {"methods": ["OFR2 in VASP"], "why": "Our set-up doesn't run it."}]}